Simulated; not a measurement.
{"formula": "K2CuNbS4", "space_group": "Fddd", "property": "cell", "units": {"volume": "Å³ per atom", "a": "Å", "b": "Å", "c": "Å"}, "notes": ["The measured volume is a single paper's, mostly at room temperature, and other papers' can differ from it by 1 or 2%.", "A calculated cell leaves out zero-point and thermal expansion, unless its method names them.", "The starting structure is a measured one from the Crystallography Open Database, with 16 atoms in the primitive cell.", "A method without structure_from relaxed the crystal itself. Its time sums all of its runs on this crystal, with any search of magnetic orders. A method with structure_from starts from that ground state, whose runs its time leaves out, and so does one with relaxed_again_from, which then relaxes the crystal by its own method. Runs on elements and free atoms, which many crystals share, are mostly left out too. Machines differ, so like runs' times can differ severalfold. K-points are counted before symmetry."], "measured": [{"quantity": "volume", "value": 26.5, "conditions": "at an unlisted temperature", "source": "Zeitschrift für Kristallographie 211, 931, 1996; COD 8103944"}, {"quantity": "a", "value": 5.585, "conditions": "at an unlisted temperature", "source": "Zeitschrift für Kristallographie 211, 931, 1996; COD 8103944"}, {"quantity": "b", "value": 13.132, "conditions": "at an unlisted temperature", "source": "Zeitschrift für Kristallographie 211, 931, 1996; COD 8103944"}, {"quantity": "c", "value": 23.126, "conditions": "at an unlisted temperature", "source": "Zeitschrift für Kristallographie 211, 931, 1996; COD 8103944"}], "calculated": {"the local density approximation": [{"method": "LDA", "program": "our DFT code", "values": {"volume": 23.77, "a": 5.433, "b": 12.599, "c": 22.225}, "minus_measured": {"volume": -2.73, "a": -0.152, "b": -0.533, "c": -0.901}, "volume_above_measured_percent": -10.3, "vCPU_hours": 0.11, "longest_run": "Our DFT code, LDA single point with band energies (16 atoms, 30 k-points, bands at 44 k-points): 23 s on 4 vCPUs (Intel Xeon)"}], "GGAs": [{"method": "AM05", "program": "VASP 6.6.1", "values": {"volume": 26.75, "a": 5.509, "b": 13.274, "c": 23.41}, "minus_measured": {"volume": 0.25, "a": -0.076, "b": 0.142, "c": 0.284}, "volume_above_measured_percent": 0.9}, {"method": "BLYP", "program": "our DFT code", "values": {"volume": 29.58, "a": 5.68, "b": 13.809, "c": 24.141}, "minus_measured": {"volume": 3.08, "a": 0.095, "b": 0.677, "c": 1.015}, "volume_above_measured_percent": 11.6, "vCPU_hours": 0.15, "longest_run": "Our DFT code, BLYP relaxation (16 atoms, 20 k-points, 7 steps): 37 s on 4 vCPUs (Intel Xeon)"}, {"method": "PBE", "program": "VASP 6.6.1", "values": {"volume": 27.5, "a": 5.576, "b": 13.399, "c": 23.555}, "minus_measured": {"volume": 1.0, "a": -0.009, "b": 0.267, "c": 0.429}, "volume_above_measured_percent": 3.8}, {"method": "PBE", "program": "our DFT code", "values": {"volume": 27.52, "a": 5.575, "b": 13.413, "c": 23.555}, "minus_measured": {"volume": 1.02, "a": -0.01, "b": 0.281, "c": 0.429}, "volume_above_measured_percent": 3.8, "vCPU_hours": 0.19, "longest_run": "Our DFT code, PBE single point (16 atoms, 20 k-points, spin-polarised): 33 s on 4 vCPUs (Intel Xeon)"}, {"method": "PBEsol", "program": "our DFT code", "values": {"volume": 25.49, "a": 5.491, "b": 12.991, "c": 22.871}, "minus_measured": {"volume": -1.01, "a": -0.094, "b": -0.141, "c": -0.255}, "volume_above_measured_percent": -3.8, "vCPU_hours": 0.12, "longest_run": "Our DFT code, PBEsol single point (16 atoms, 160 k-points): 33 s on 4 vCPUs (Intel Xeon)"}, {"method": "PBEsol", "program": "VASP 6.6.1", "values": {"volume": 25.54, "a": 5.496, "b": 12.992, "c": 22.89}, "minus_measured": {"volume": -0.96, "a": -0.089, "b": -0.14, "c": -0.236}, "volume_above_measured_percent": -3.6}, {"method": "revPBE", "program": "our DFT code", "values": {"volume": 29.64, "a": 5.631, "b": 13.828, "c": 24.366}, "minus_measured": {"volume": 3.14, "a": 0.046, "b": 0.696, "c": 1.24}, "volume_above_measured_percent": 11.9, "vCPU_hours": 0.22, "longest_run": "Our DFT code, revPBE single point (16 atoms, 20 k-points, spin-polarised): 34 s on 4 vCPUs (Intel Xeon)"}, {"method": "RPBE", "program": "our DFT code", "values": {"volume": 30.05, "a": 5.648, "b": 13.903, "c": 24.495}, "minus_measured": {"volume": 3.55, "a": 0.063, "b": 0.771, "c": 1.369}, "volume_above_measured_percent": 13.4, "vCPU_hours": 0.13, "longest_run": "Our DFT code, RPBE relaxation (16 atoms, 20 k-points, 5 steps): 28 s on 4 vCPUs (Intel Xeon)"}], "GGAs with dispersion forces": [{"method": "BEEF-vdW", "program": "VASP 6.6.1", "values": {"volume": 27.77, "a": 5.609, "b": 13.439, "c": 23.58}, "minus_measured": {"volume": 1.27, "a": 0.024, "b": 0.307, "c": 0.454}, "volume_above_measured_percent": 4.8}, {"method": "optB86b-vdW", "program": "VASP 6.6.1", "values": {"volume": 25.57, "a": 5.537, "b": 12.941, "c": 22.841}, "minus_measured": {"volume": -0.93, "a": -0.048, "b": -0.191, "c": -0.285}, "volume_above_measured_percent": -3.5}, {"method": "optB88-vdW", "program": "VASP 6.6.1", "values": {"volume": 25.86, "a": 5.565, "b": 12.995, "c": 22.889}, "minus_measured": {"volume": -0.64, "a": -0.02, "b": -0.137, "c": -0.237}, "volume_above_measured_percent": -2.4}, {"method": "PBE+D3", "program": "our DFT code", "values": {"volume": 25.16, "a": 5.518, "b": 12.865, "c": 22.685}, "minus_measured": {"volume": -1.34, "a": -0.067, "b": -0.267, "c": -0.441}, "volume_above_measured_percent": -5.1, "vCPU_hours": 0.17, "longest_run": "Our DFT code, PBE+D3 single point (16 atoms, 20 k-points, spin-polarised): 33 s on 4 vCPUs (Intel Xeon)"}, {"method": "rev-vdW-DF2", "program": "VASP 6.6.1", "values": {"volume": 25.74, "a": 5.544, "b": 12.987, "c": 22.879}, "minus_measured": {"volume": -0.76, "a": -0.041, "b": -0.145, "c": -0.247}, "volume_above_measured_percent": -2.9}, {"method": "revPBE+D3", "program": "our DFT code", "values": {"volume": 24.82, "a": 5.51, "b": 12.766, "c": 22.584}, "minus_measured": {"volume": -1.68, "a": -0.075, "b": -0.366, "c": -0.542}, "volume_above_measured_percent": -6.3, "vCPU_hours": 0.18, "longest_run": "Our DFT code, revPBE+D3 single point (16 atoms, 20 k-points, spin-polarised): 36 s on 4 vCPUs (Intel Xeon)"}, {"method": "rVV10", "program": "VASP 6.6.1", "values": {"volume": 25.91, "a": 5.59, "b": 12.998, "c": 22.823}, "minus_measured": {"volume": -0.59, "a": 0.005, "b": -0.134, "c": -0.303}, "volume_above_measured_percent": -2.2}, {"method": "vdW-DF-cx", "program": "VASP 6.6.1", "values": {"volume": 25.53, "a": 5.518, "b": 12.944, "c": 22.873}, "minus_measured": {"volume": -0.97, "a": -0.067, "b": -0.188, "c": -0.253}, "volume_above_measured_percent": -3.7}, {"method": "vdW-DF2", "program": "VASP 6.6.1", "values": {"volume": 27.95, "a": 5.707, "b": 13.399, "c": 23.387}, "minus_measured": {"volume": 1.45, "a": 0.122, "b": 0.267, "c": 0.261}, "volume_above_measured_percent": 5.5}, {"method": "vdW-DF3-opt2", "program": "VASP 6.6.1", "values": {"volume": 25.3, "a": 5.533, "b": 12.894, "c": 22.698}, "minus_measured": {"volume": -1.2, "a": -0.052, "b": -0.238, "c": -0.428}, "volume_above_measured_percent": -4.5}], "meta-GGAs": [{"method": "LAK", "program": "VASP 6.6.1", "values": {"volume": 26.69, "a": 5.606, "b": 13.217, "c": 23.051}, "minus_measured": {"volume": 0.19, "a": 0.021, "b": 0.085, "c": -0.075}, "volume_above_measured_percent": 0.7}, {"method": "MS2", "program": "VASP 6.6.1", "values": {"volume": 26.53, "a": 5.506, "b": 13.224, "c": 23.318}, "minus_measured": {"volume": 0.03, "a": -0.079, "b": 0.092, "c": 0.192}, "volume_above_measured_percent": 0.1}, {"method": "revTPSS", "program": "VASP 6.6.1", "values": {"volume": 26.83, "a": 5.513, "b": 13.273, "c": 23.467}, "minus_measured": {"volume": 0.33, "a": -0.072, "b": 0.141, "c": 0.341}, "volume_above_measured_percent": 1.2}, {"method": "r²SCAN", "program": "our DFT code", "values": {"volume": 26.52, "a": 5.544, "b": 13.189, "c": 23.213}, "minus_measured": {"volume": 0.02, "a": -0.041, "b": 0.057, "c": 0.087}, "volume_above_measured_percent": 0.1, "vCPU_hours": 0.2, "longest_run": "Our DFT code, r²SCAN single point (16 atoms, 20 k-points, spin-polarised): 41 s on 4 vCPUs (Intel Xeon)"}, {"method": "r²SCAN", "program": "VASP 6.6.1", "values": {"volume": 26.53, "a": 5.543, "b": 13.192, "c": 23.222}, "minus_measured": {"volume": 0.03, "a": -0.042, "b": 0.06, "c": 0.096}, "volume_above_measured_percent": 0.1}, {"method": "r²SCAN", "program": "ABINIT 10.8.3", "values": {"volume": 26.61, "a": 5.547, "b": 13.209, "c": 23.243}, "minus_measured": {"volume": 0.11, "a": -0.038, "b": 0.077, "c": 0.117}, "volume_above_measured_percent": 0.4}, {"method": "r²SCAN+D3", "program": "our DFT code", "values": {"volume": 25.47, "a": 5.522, "b": 12.935, "c": 22.824}, "minus_measured": {"volume": -1.03, "a": -0.063, "b": -0.197, "c": -0.302}, "volume_above_measured_percent": -3.9, "vCPU_hours": 0.2, "longest_run": "Our DFT code, r²SCAN+D3 single point (16 atoms, 20 k-points, spin-polarised): 41 s on 4 vCPUs (Intel Xeon)"}, {"method": "r²SCAN+D4", "program": "our DFT code", "values": {"volume": 25.95, "a": 5.531, "b": 13.062, "c": 22.984}, "minus_measured": {"volume": -0.55, "a": -0.054, "b": -0.07, "c": -0.142}, "volume_above_measured_percent": -2.1, "vCPU_hours": 0.14, "longest_run": "Our DFT code, r²SCAN+D4 single point (16 atoms, 20 k-points, spin-polarised): 30 s on 4 vCPUs (Intel Xeon)"}, {"method": "r²SCAN+rVV10", "program": "our DFT code", "values": {"volume": 25.6, "a": 5.525, "b": 12.969, "c": 22.868}, "minus_measured": {"volume": -0.9, "a": -0.06, "b": -0.163, "c": -0.258}, "volume_above_measured_percent": -3.4, "vCPU_hours": 0.25, "longest_run": "Our DFT code, r²SCAN+rVV10 single point (16 atoms, 20 k-points, spin-polarised): 44 s on 4 vCPUs (Intel Xeon)"}, {"method": "r²SCAN-L", "program": "VASP 6.6.1", "values": {"volume": 26.13, "a": 5.539, "b": 13.114, "c": 23.019}, "minus_measured": {"volume": -0.37, "a": -0.046, "b": -0.018, "c": -0.107}, "volume_above_measured_percent": -1.4}, {"method": "SCAN", "program": "VASP 6.6.1", "values": {"volume": 26.14, "a": 5.516, "b": 13.118, "c": 23.123}, "minus_measured": {"volume": -0.36, "a": -0.069, "b": -0.014, "c": -0.003}, "volume_above_measured_percent": -1.4}], "hybrid functionals": [{"method": "B3LYP", "program": "our DFT code", "values": {"volume": 28.8, "a": 5.666, "b": 13.685, "c": 23.774}, "minus_measured": {"volume": 2.3, "a": 0.081, "b": 0.553, "c": 0.648}, "volume_above_measured_percent": 8.7, "vCPU_hours": 0.73, "longest_run": "Our DFT code, r²SCAN single point (16 atoms, 20 k-points, spin-polarised): 41 s on 4 vCPUs (Intel Xeon)"}, {"method": "HSE06", "program": "our DFT code", "values": {"volume": 27.26, "a": 5.58, "b": 13.349, "c": 23.421}, "minus_measured": {"volume": 0.76, "a": -0.005, "b": 0.217, "c": 0.295}, "volume_above_measured_percent": 2.8, "vCPU_hours": 0.56, "longest_run": "Our DFT code, HSE06 relaxation (16 atoms, 15 k-points, 5 steps): 45 s on 16 vCPUs (Intel Xeon)"}, {"method": "HSE06+D3", "program": "our DFT code", "values": {"volume": 24.41, "a": 5.507, "b": 12.704, "c": 22.331}, "minus_measured": {"volume": -2.09, "a": -0.078, "b": -0.428, "c": -0.795}, "volume_above_measured_percent": -7.9, "vCPU_hours": 0.85, "longest_run": "Our DFT code, HSE06+D3 relaxation (16 atoms, 24 k-points, 6 steps): 81 s on 16 vCPUs (Intel Xeon)"}, {"method": "HSEsol", "program": "our DFT code", "values": {"volume": 25.81, "a": 5.516, "b": 13.068, "c": 22.919}, "minus_measured": {"volume": -0.69, "a": -0.069, "b": -0.064, "c": -0.207}, "volume_above_measured_percent": -2.6, "vCPU_hours": 2.0, "longest_run": "Our DFT code, HSEsol relaxation (16 atoms, 15 k-points, 5 steps): 5.2 min on 16 vCPUs (Intel Xeon)"}, {"method": "PBE0", "program": "our DFT code", "values": {"volume": 27.2, "a": 5.577, "b": 13.339, "c": 23.403}, "minus_measured": {"volume": 0.7, "a": -0.008, "b": 0.207, "c": 0.277}, "volume_above_measured_percent": 2.7, "vCPU_hours": 0.48, "longest_run": "Our DFT code, r²SCAN single point (16 atoms, 20 k-points, spin-polarised): 41 s on 4 vCPUs (Intel Xeon)"}, {"method": "r²SCAN0", "program": "our DFT code", "values": {"volume": 26.57, "a": 5.564, "b": 13.201, "c": 23.149}, "minus_measured": {"volume": 0.07, "a": -0.021, "b": 0.069, "c": 0.023}, "volume_above_measured_percent": 0.2, "vCPU_hours": 0.73, "longest_run": "Our DFT code, r²SCAN0 single point with band energies (16 atoms, 30 k-points, bands at 2 k-points): 66 s on 16 vCPUs (Intel Xeon)"}, {"method": "r²SCANh", "program": "our DFT code", "values": {"volume": 26.56, "a": 5.554, "b": 13.196, "c": 23.191}, "minus_measured": {"volume": 0.06, "a": -0.031, "b": 0.064, "c": 0.065}, "volume_above_measured_percent": 0.2, "vCPU_hours": 0.49, "longest_run": "Our DFT code, r²SCANh relaxation (16 atoms, 15 k-points, 4 steps): 43 s on 16 vCPUs (Intel Xeon)"}]}, "without_a_value": [{"methods": ["OFR2 in VASP"], "why": "Our set-up doesn't run it."}]}